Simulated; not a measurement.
{"formula": "LuPO4", "space_group": "I4_1/amd", "property": "sound and Debye temperature", "units": {"longitudinal speed of sound": "km/s", "transverse speed of sound": "km/s", "Debye temperature": "K"}, "notes": ["The starting structure is a measured one from the Crystallography Open Database, with 12 atoms in the primitive cell.", "A method without structure_from relaxed the crystal itself. Its time sums all of its runs on this crystal, with any search of magnetic orders. A method with structure_from starts from that ground state, whose runs its time leaves out, and so does one with relaxed_again_from, which then relaxes the crystal by its own method. Runs on elements and free atoms, which many crystals share, are mostly left out too. Machines differ, so like runs' times can differ severalfold. K-points are counted before symmetry."], "measured": [{"quantity": "longitudinal speed of sound", "value": 6.4, "conditions": "as a Hill average, from the elastic constants", "source": "assessed by Gomis et al., arXiv:1705.10721, 2017"}, {"quantity": "transverse speed of sound", "value": 3.35, "conditions": "as a Hill average, from the elastic constants", "source": "assessed by Gomis et al., arXiv:1705.10721, 2017"}, {"quantity": "Debye temperature", "value": 495, "conditions": "as a Hill average, from the elastic constants", "source": "assessed by Gomis et al., arXiv:1705.10721, 2017"}], "calculated": {"hybrid functionals": [{"method": "B3LYP, from the polycrystal's moduli", "program": "dft", "structure_from": "B3LYP", "calculation": "small strains in a hybrid", "notes": ["The DFT code strained the relaxed crystal in B3LYP. Its stresses are corrected for a coarse k-mesh by runs of r²SCAN."], "values": {"Debye temperature": 491}, "minus_measured": {"Debye temperature": -4}, "vCPU_hours": 0.31, "longest_run": "r²SCAN relaxation in a fixed cell for the elastic constants (12 atoms, 5×5×5 k-mesh, 4 steps): 13 s on 4 vCPUs (AMD EPYC)"}, {"method": "HSE06+D3, from the polycrystal's moduli", "program": "dft", "structure_from": "HSE06+D3", "calculation": "small strains in HSE06", "notes": ["The DFT code strained the relaxed crystal in HSE06+D3. Its stresses are corrected for a coarse k-mesh by runs of r²SCAN+rVV10."], "values": {"Debye temperature": 502}, "minus_measured": {"Debye temperature": 7}, "vCPU_hours": 0.39, "longest_run": "r²SCAN+rVV10 relaxation in a fixed cell for the elastic constants (12 atoms, 5×5×5 k-mesh, 3 steps): 12 s on 4 vCPUs (Intel Xeon)"}, {"method": "HSE06, from the polycrystal's moduli", "program": "dft", "structure_from": "HSE06", "calculation": "small strains in HSE06", "notes": ["The DFT code strained the relaxed crystal in HSE06. Its stresses are corrected for a coarse k-mesh by runs of r²SCAN."], "values": {"Debye temperature": 493}, "minus_measured": {"Debye temperature": -2}, "vCPU_hours": 0.52, "longest_run": "HSE06 relaxation in a fixed cell for the elastic constants (12 atoms, 3×3×3 k-mesh, 3 steps): 29 s on 16 vCPUs (Intel Xeon)"}, {"method": "HSEsol, from the polycrystal's moduli", "program": "dft", "structure_from": "HSEsol", "calculation": "small strains in a hybrid", "notes": ["The DFT code strained the relaxed crystal in HSEsol. Its stresses are corrected for a coarse k-mesh by runs of r²SCAN."], "values": {"Debye temperature": 503}, "minus_measured": {"Debye temperature": 8}, "vCPU_hours": 0.87, "longest_run": "HSEsol relaxation in a fixed cell for the elastic constants (12 atoms, 3×3×3 k-mesh, 5 steps): 47 s on 16 vCPUs (AMD EPYC)"}, {"method": "PBE0, from the polycrystal's moduli", "program": "dft", "structure_from": "PBE0", "calculation": "small strains in a hybrid", "notes": ["The DFT code strained the relaxed crystal in PBE0. Its stresses are corrected for a coarse k-mesh by runs of r²SCAN."], "values": {"Debye temperature": 493}, "minus_measured": {"Debye temperature": -2}, "vCPU_hours": 0.47, "longest_run": "PBE0 relaxation in a fixed cell for the elastic constants (12 atoms, 3×3×3 k-mesh, 3 steps): 29 s on 16 vCPUs (Intel Xeon)"}, {"method": "r²SCAN0, from the polycrystal's moduli", "program": "dft", "structure_from": "r²SCAN0", "calculation": "small strains in a hybrid", "notes": ["The DFT code strained the relaxed crystal in r²SCAN0. Its stresses are corrected for a coarse k-mesh by runs of r²SCAN."], "values": {"Debye temperature": 510}, "minus_measured": {"Debye temperature": 15}, "vCPU_hours": 0.36, "longest_run": "r²SCAN relaxation in a fixed cell for the elastic constants (12 atoms, 5×5×5 k-mesh, 4 steps): 21 s on 4 vCPUs (Intel Xeon)"}, {"method": "r²SCANh, from the polycrystal's moduli", "program": "dft", "structure_from": "r²SCANh", "calculation": "small strains in a hybrid", "notes": ["The DFT code strained the relaxed crystal in r²SCANh. Its stresses are corrected for a coarse k-mesh by runs of r²SCAN."], "values": {"Debye temperature": 506}, "minus_measured": {"Debye temperature": 11}, "vCPU_hours": 0.32, "longest_run": "r²SCAN relaxation in a fixed cell for the elastic constants (12 atoms, 5×5×5 k-mesh, 3 steps): 17 s on 4 vCPUs (Intel Xeon)"}]}}